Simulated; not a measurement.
{"formula": "TlInP2Se6", "space_group": "P-1", "property": "cell", "units": {"volume": "Å³ per atom", "a": "Å", "b": "Å", "c": "Å", "α": "degrees", "β": "degrees", "γ": "degrees"}, "notes": ["The measured volume is a single paper's, mostly at room temperature, and other papers' can differ from it by 1 or 2%.", "A calculated cell leaves out zero-point and thermal expansion, unless its method names them.", "The starting structure is a measured one from the Crystallography Open Database, with 20 atoms in the primitive cell.", "The measured cell has been carried to the calculated one's setting, which needn't be its paper's.", "A method without structure_from relaxed the crystal itself. Its time sums all of its runs on this crystal, with any search of magnetic orders. A method with structure_from starts from that ground state, whose runs its time leaves out, and so does one with relaxed_again_from, which then relaxes the crystal by its own method. Runs on elements and free atoms, which many crystals share, are mostly left out too. Machines differ, so like runs' times can differ severalfold. K-points are counted before symmetry."], "caution": "Some of these results are doubtful; see the notes after them.", "measured": [{"quantity": "volume", "value": 26.06, "conditions": "at 175 K", "source": "McGuire et al., Chemistry of Materials, 2005; COD 4000513"}, {"quantity": "a", "value": 6.431, "conditions": "at 175 K", "source": "McGuire et al., Chemistry of Materials, 2005; COD 4000513"}, {"quantity": "b", "value": 7.5, "conditions": "at 175 K", "source": "McGuire et al., Chemistry of Materials, 2005; COD 4000513"}, {"quantity": "c", "value": 12.124, "conditions": "at 175 K", "source": "McGuire et al., Chemistry of Materials, 2005; COD 4000513"}, {"quantity": "α", "value": 100.55, "conditions": "at 175 K", "source": "McGuire et al., Chemistry of Materials, 2005; COD 4000513"}, {"quantity": "β", "value": 93.74, "conditions": "at 175 K", "source": "McGuire et al., Chemistry of Materials, 2005; COD 4000513"}, {"quantity": "γ", "value": 113.45, "conditions": "at 175 K", "source": "McGuire et al., Chemistry of Materials, 2005; COD 4000513"}], "calculated": {"the local density approximation": [{"method": "LDA", "program": "our DFT code", "values": {"volume": 24.68, "a": 6.351, "b": 7.355, "c": 11.924, "α": 99.94, "β": 93.9, "γ": 114.4}, "minus_measured": {"volume": -1.38, "a": -0.08, "b": -0.145, "c": -0.2, "α": -0.61, "β": 0.16, "γ": 0.95}, "volume_above_measured_percent": -5.3, "vCPU_hours": 0.47, "longest_run": "Our DFT code, LDA single point with band energies (20 atoms, 24 k-points, bands at 88 k-points): 28 s on 16 vCPUs (AMD EPYC)"}], "GGAs": [{"method": "AM05", "program": "VASP 6.6.1", "caution": "Some of these results are doubtful; see the notes after them.", "values": {"volume": 30.51, "a": 6.499, "b": 8.42, "c": 12.132, "α": 104.86, "β": 94.6, "γ": 105.54}, "minus_measured": {"volume": 4.45, "a": 0.068, "b": 0.92, "c": 0.008, "α": 4.31, "β": 0.86, "γ": -7.91}, "volume_above_measured_percent": 17.1}, {"method": "BLYP", "program": "our DFT code", "caution": "Some of these results are doubtful; see the notes after them.", "values": {"volume": 38.3}, "minus_measured": {"volume": 12.24}, "volume_above_measured_percent": 47.0, "vCPU_hours": 0.79, "longest_run": "Our DFT code, BLYP relaxation (20 atoms, 18 k-points, 16 steps): 41 s on 16 vCPUs (AMD EPYC)"}, {"method": "PBE", "program": "VASP 6.6.1", "caution": "Some of these results are doubtful; see the notes after them.", "values": {"volume": 31.05, "a": 6.601, "b": 8.338, "c": 12.328, "α": 103.55, "β": 94.26, "γ": 107.6}, "minus_measured": {"volume": 4.99, "a": 0.17, "b": 0.838, "c": 0.204, "α": 3.0, "β": 0.52, "γ": -5.85}, "volume_above_measured_percent": 19.2}, {"method": "PBE", "program": "our DFT code", "caution": "Some of these results are doubtful; see the notes after them.", "values": {"volume": 31.03, "a": 6.601, "b": 8.327, "c": 12.338, "α": 103.58, "β": 94.29, "γ": 107.59}, "minus_measured": {"volume": 4.97, "a": 0.17, "b": 0.827, "c": 0.214, "α": 3.03, "β": 0.55, "γ": -5.86}, "volume_above_measured_percent": 19.1, "vCPU_hours": 0.53, "longest_run": "Our DFT code, PBE single point (20 atoms, 18 k-points, spin-polarised): 26 s on 4 vCPUs (AMD EPYC)"}, {"method": "PBEsol", "program": "our DFT code", "values": {"volume": 26.22, "a": 6.434, "b": 7.572, "c": 12.063, "α": 100.77, "β": 93.63, "γ": 113.22}, "minus_measured": {"volume": 0.16, "a": 0.003, "b": 0.072, "c": -0.061, "α": 0.22, "β": -0.11, "γ": -0.23}, "volume_above_measured_percent": 0.6, "vCPU_hours": 0.77, "longest_run": "Our DFT code, PBEsol single point with band energies (20 atoms, 18 k-points, bands at 105 k-points): 47 s on 16 vCPUs (AMD EPYC)"}, {"method": "PBEsol", "program": "VASP 6.6.1", "values": {"volume": 26.23, "a": 6.433, "b": 7.583, "c": 12.056, "α": 100.69, "β": 93.68, "γ": 113.3}, "minus_measured": {"volume": 0.17, "a": 0.002, "b": 0.083, "c": -0.068, "α": 0.14, "β": -0.06, "γ": -0.15}, "volume_above_measured_percent": 0.7}, {"method": "revPBE", "program": "our DFT code", "caution": "Some of these results are doubtful; see the notes after them.", "values": {"volume": 38.0}, "minus_measured": {"volume": 11.94}, "volume_above_measured_percent": 45.8, "vCPU_hours": 0.8, "longest_run": "Our DFT code, revPBE relaxation (20 atoms, 18 k-points, 17 steps): 32 s on 16 vCPUs (AMD EPYC)"}, {"method": "RPBE", "program": "our DFT code", "caution": "Some of these results are doubtful; see the notes after them.", "values": {"volume": 37.66}, "minus_measured": {"volume": 11.6}, "volume_above_measured_percent": 44.5, "vCPU_hours": 0.59, "longest_run": "Our DFT code, RPBE relaxation (20 atoms, 18 k-points, 15 steps): 38 s on 16 vCPUs (AMD EPYC)"}], "GGAs with dispersion forces": [{"method": "BEEF-vdW", "program": "VASP 6.6.1", "values": {"volume": 30.49, "a": 6.661, "b": 8.095, "c": 12.496, "α": 101.86, "β": 93.71, "γ": 110.7}, "minus_measured": {"volume": 4.43, "a": 0.23, "b": 0.595, "c": 0.372, "α": 1.31, "β": -0.03, "γ": -2.75}, "volume_above_measured_percent": 17.0}, {"method": "optB86b-vdW", "program": "VASP 6.6.1", "values": {"volume": 26.54, "a": 6.492, "b": 7.541, "c": 12.208, "α": 100.2, "β": 93.7, "γ": 114.1}, "minus_measured": {"volume": 0.48, "a": 0.061, "b": 0.041, "c": 0.084, "α": -0.35, "β": -0.04, "γ": 0.65}, "volume_above_measured_percent": 1.8}, {"method": "optB88-vdW", "program": "VASP 6.6.1", "values": {"volume": 27.24, "a": 6.548, "b": 7.621, "c": 12.287, "α": 100.08, "β": 93.82, "γ": 114.03}, "minus_measured": {"volume": 1.18, "a": 0.117, "b": 0.121, "c": 0.163, "α": -0.47, "β": 0.08, "γ": 0.58}, "volume_above_measured_percent": 4.5}, {"method": "PBE+D3", "program": "our DFT code", "caution": "Some of these results are doubtful; see the notes after them.", "values": {"volume": 26.13, "a": 6.462, "b": 7.474, "c": 12.208, "α": 100.14, "β": 93.61, "γ": 114.41}, "minus_measured": {"volume": 0.07, "a": 0.031, "b": -0.026, "c": 0.084, "α": -0.41, "β": -0.13, "γ": 0.96}, "volume_above_measured_percent": 0.3, "vCPU_hours": 0.51, "longest_run": "Our DFT code, PBE+D3 single point (20 atoms, 18 k-points, spin-polarised): 25 s on 4 vCPUs (AMD EPYC)"}, {"method": "rev-vdW-DF2", "program": "VASP 6.6.1", "values": {"volume": 26.64, "a": 6.502, "b": 7.553, "c": 12.223, "α": 100.14, "β": 93.73, "γ": 114.17}, "minus_measured": {"volume": 0.58, "a": 0.071, "b": 0.053, "c": 0.099, "α": -0.41, "β": -0.01, "γ": 0.72}, "volume_above_measured_percent": 2.2}, {"method": "revPBE+D3", "program": "our DFT code", "caution": "Some of these results are doubtful; see the notes after them.", "values": {"volume": 26.83, "a": 6.486, "b": 7.403, "c": 12.589, "α": 100.73, "β": 92.67, "γ": 114.21}, "minus_measured": {"volume": 0.77, "a": 0.055, "b": -0.097, "c": 0.465, "α": 0.18, "β": -1.07, "γ": 0.76}, "volume_above_measured_percent": 3.0, "vCPU_hours": 0.95, "longest_run": "Our DFT code, revPBE+D3 single point with band energies (20 atoms, 18 k-points, bands at 15 k-points): 49 s on 4 vCPUs (AMD EPYC)"}, {"method": "rVV10", "program": "VASP 6.6.1", "values": {"volume": 27.42, "a": 6.587, "b": 7.621, "c": 12.345, "α": 99.61, "β": 94.26, "γ": 114.6}, "minus_measured": {"volume": 1.36, "a": 0.156, "b": 0.121, "c": 0.221, "α": -0.94, "β": 0.52, "γ": 1.15}, "volume_above_measured_percent": 5.2}, {"method": "vdW-DF-cx", "program": "VASP 6.6.1", "values": {"volume": 25.89, "a": 6.448, "b": 7.461, "c": 12.138, "α": 100.14, "β": 93.7, "γ": 114.28}, "minus_measured": {"volume": -0.17, "a": 0.017, "b": -0.039, "c": 0.014, "α": -0.41, "β": -0.04, "γ": 0.83}, "volume_above_measured_percent": -0.6}, {"method": "vdW-DF2", "program": "VASP 6.6.1", "values": {"volume": 30.65, "a": 6.793, "b": 7.979, "c": 12.703, "α": 100.04, "β": 94.16, "γ": 113.7}, "minus_measured": {"volume": 4.59, "a": 0.362, "b": 0.479, "c": 0.579, "α": -0.51, "β": 0.42, "γ": 0.25}, "volume_above_measured_percent": 17.6}, {"method": "vdW-DF3-opt2", "program": "VASP 6.6.1", "values": {"volume": 26.28, "a": 6.483, "b": 7.505, "c": 12.194, "α": 100.03, "β": 93.77, "γ": 114.4}, "minus_measured": {"volume": 0.22, "a": 0.052, "b": 0.005, "c": 0.07, "α": -0.52, "β": 0.03, "γ": 0.95}, "volume_above_measured_percent": 0.9}], "meta-GGAs": [{"method": "LAK", "program": "VASP 6.6.1", "values": {"volume": 29.3, "a": 6.635, "b": 7.918, "c": 12.44, "α": 100.79, "β": 93.77, "γ": 112.58}, "minus_measured": {"volume": 3.24, "a": 0.204, "b": 0.418, "c": 0.316, "α": 0.24, "β": 0.03, "γ": -0.87}, "volume_above_measured_percent": 12.4}, {"method": "MS2", "program": "VASP 6.6.1", "values": {"volume": 28.21, "a": 6.512, "b": 7.888, "c": 12.183, "α": 101.93, "β": 93.61, "γ": 111.24}, "minus_measured": {"volume": 2.15, "a": 0.081, "b": 0.388, "c": 0.059, "α": 1.38, "β": -0.13, "γ": -2.21}, "volume_above_measured_percent": 8.2}, {"method": "revTPSS", "program": "VASP 6.6.1", "values": {"volume": 27.7, "a": 6.492, "b": 7.777, "c": 12.2, "α": 101.75, "β": 93.55, "γ": 111.7}, "minus_measured": {"volume": 1.64, "a": 0.061, "b": 0.277, "c": 0.076, "α": 1.2, "β": -0.19, "γ": -1.75}, "volume_above_measured_percent": 6.3}, {"method": "r²SCAN", "program": "our DFT code", "values": {"volume": 28.25, "a": 6.532, "b": 7.839, "c": 12.267, "α": 101.51, "β": 93.66, "γ": 111.76}, "minus_measured": {"volume": 2.19, "a": 0.101, "b": 0.339, "c": 0.143, "α": 0.96, "β": -0.08, "γ": -1.69}, "volume_above_measured_percent": 8.4, "vCPU_hours": 1.0, "longest_run": "Our DFT code, r²SCAN single point with band energies (20 atoms, 18 k-points, bands at 110 k-points): 59 s on 16 vCPUs (AMD EPYC)"}, {"method": "r²SCAN", "program": "VASP 6.6.1", "values": {"volume": 28.23, "a": 6.531, "b": 7.842, "c": 12.257, "α": 101.49, "β": 93.66, "γ": 111.82}, "minus_measured": {"volume": 2.17, "a": 0.1, "b": 0.342, "c": 0.133, "α": 0.94, "β": -0.08, "γ": -1.63}, "volume_above_measured_percent": 8.3}, {"method": "r²SCAN", "program": "ABINIT 10.8.3", "values": {"volume": 28.21, "a": 6.53, "b": 7.838, "c": 12.259, "α": 101.48, "β": 93.61, "γ": 111.84}, "minus_measured": {"volume": 2.15, "a": 0.099, "b": 0.338, "c": 0.135, "α": 0.93, "β": -0.13, "γ": -1.61}, "volume_above_measured_percent": 8.3}, {"method": "r²SCAN+D3", "program": "our DFT code", "caution": "Some of these results are doubtful; see the notes after them.", "values": {"volume": 26.78, "a": 6.473, "b": 7.602, "c": 12.193, "α": 100.64, "β": 93.59, "γ": 113.27}, "minus_measured": {"volume": 0.72, "a": 0.042, "b": 0.102, "c": 0.069, "α": 0.09, "β": -0.15, "γ": -0.18}, "volume_above_measured_percent": 2.8, "vCPU_hours": 1.1, "longest_run": "Our DFT code, r²SCAN+D3 single point with band energies (20 atoms, 18 k-points, bands at 90 k-points): 74 s on 16 vCPUs (Intel Xeon)"}, {"method": "r²SCAN+D4", "program": "our DFT code", "values": {"volume": 27.18, "a": 6.487, "b": 7.644, "c": 12.263, "α": 100.79, "β": 93.48, "γ": 113.07}, "minus_measured": {"volume": 1.12, "a": 0.056, "b": 0.144, "c": 0.139, "α": 0.24, "β": -0.26, "γ": -0.38}, "volume_above_measured_percent": 4.3, "vCPU_hours": 0.95, "longest_run": "Our DFT code, r²SCAN+D4 single point with band energies (20 atoms, 18 k-points, bands at 82 k-points): 72 s on 16 vCPUs (Intel Xeon)"}, {"method": "r²SCAN+rVV10", "program": "our DFT code", "values": {"volume": 26.65, "a": 6.47, "b": 7.585, "c": 12.169, "α": 100.61, "β": 93.65, "γ": 113.3}, "minus_measured": {"volume": 0.59, "a": 0.039, "b": 0.085, "c": 0.045, "α": 0.06, "β": -0.09, "γ": -0.15}, "volume_above_measured_percent": 2.3, "vCPU_hours": 1.0, "longest_run": "Our DFT code, r²SCAN+rVV10 single point with band energies (20 atoms, 18 k-points, bands at 88 k-points): 56 s on 16 vCPUs (Intel Xeon)"}, {"method": "SCAN", "program": "VASP 6.6.1", "values": {"volume": 27.81, "a": 6.516, "b": 7.781, "c": 12.217, "α": 101.22, "β": 93.57, "γ": 112.21}, "minus_measured": {"volume": 1.75, "a": 0.085, "b": 0.281, "c": 0.093, "α": 0.67, "β": -0.17, "γ": -1.24}, "volume_above_measured_percent": 6.7}], "hybrid functionals": [{"method": "B3LYP", "program": "our DFT code", "caution": "Some of these results are doubtful; see the notes after them.", "values": {"volume": 35.58}, "minus_measured": {"volume": 9.52}, "volume_above_measured_percent": 36.5, "vCPU_hours": 3.8, "longest_run": "Our DFT code, B3LYP relaxation (20 atoms, 18 k-points, 14 steps): 3.6 min on 32 vCPUs (AMD EPYC)"}, {"method": "HSE06", "program": "our DFT code", "caution": "Some of these results are doubtful; see the notes after them.", "values": {"volume": 30.28, "a": 6.537, "b": 8.242, "c": 12.271, "α": 103.52, "β": 94.37, "γ": 107.43}, "minus_measured": {"volume": 4.22, "a": 0.106, "b": 0.742, "c": 0.147, "α": 2.97, "β": 0.63, "γ": -6.02}, "volume_above_measured_percent": 16.2, "vCPU_hours": 3.0, "longest_run": "Our DFT code, HSE06 relaxation (20 atoms, 12 k-points, 2 steps): 93 s on 32 vCPUs (AMD EPYC)"}, {"method": "HSE06", "program": "VASP 6.6.1", "caution": "Some of these results are doubtful; see the notes after them.", "values": {"volume": 30.24, "a": 6.535, "b": 8.241, "c": 12.31, "α": 104, "β": 93.72, "γ": 107.99}, "minus_measured": {"volume": 4.18, "a": 0.104, "b": 0.741, "c": 0.186, "α": 3.45, "β": -0.02, "γ": -5.46}, "volume_above_measured_percent": 16.1}, {"method": "HSE06+D3", "program": "our DFT code", "caution": "Some of these results are doubtful; see the notes after them.", "values": {"volume": 25.51, "a": 6.393, "b": 7.401, "c": 12.151, "α": 100.48, "β": 93.29, "γ": 114.16}, "minus_measured": {"volume": -0.55, "a": -0.038, "b": -0.099, "c": 0.027, "α": -0.07, "β": -0.45, "γ": 0.71}, "volume_above_measured_percent": -2.1, "vCPU_hours": 2.6, "longest_run": "Our DFT code, HSE06+D3 relaxation (20 atoms, 18 k-points, 12 steps): 2.5 min on 32 vCPUs (AMD EPYC)"}, {"method": "HSEsol", "program": "our DFT code", "values": {"volume": 26.81, "a": 6.432, "b": 7.672, "c": 12.088, "α": 101.54, "β": 93.42, "γ": 111.93}, "minus_measured": {"volume": 0.75, "a": 0.001, "b": 0.172, "c": -0.036, "α": 0.99, "β": -0.32, "γ": -1.52}, "volume_above_measured_percent": 2.9, "vCPU_hours": 16, "longest_run": "Our DFT code, HSEsol relaxation (20 atoms, 18 k-points, 10 steps): 20 min on 32 vCPUs (AMD EPYC)"}, {"method": "PBE0", "program": "our DFT code", "caution": "Some of these results are doubtful; see the notes after them.", "values": {"volume": 30.13, "a": 6.531, "b": 8.22, "c": 12.261, "α": 103.41, "β": 94.3, "γ": 107.64}, "minus_measured": {"volume": 4.07, "a": 0.1, "b": 0.72, "c": 0.137, "α": 2.86, "β": 0.56, "γ": -5.81}, "volume_above_measured_percent": 15.6, "vCPU_hours": 3.6, "longest_run": "Our DFT code, PBE0 relaxation (20 atoms, 18 k-points, 10 steps): 3.5 min on 32 vCPUs (AMD EPYC)"}, {"method": "r²SCAN0", "program": "our DFT code", "values": {"volume": 28.13, "a": 6.497, "b": 7.847, "c": 12.246, "α": 101.84, "β": 93.52, "γ": 111.38}, "minus_measured": {"volume": 2.07, "a": 0.066, "b": 0.347, "c": 0.122, "α": 1.29, "β": -0.22, "γ": -2.07}, "volume_above_measured_percent": 7.9, "vCPU_hours": 2.7, "longest_run": "Our DFT code, r²SCAN0 relaxation (20 atoms, 18 k-points, 7 steps): 2.4 min on 32 vCPUs (AMD EPYC)"}, {"method": "r²SCANh", "program": "our DFT code", "values": {"volume": 28.2, "a": 6.516, "b": 7.843, "c": 12.26, "α": 101.67, "β": 93.59, "γ": 111.6}, "minus_measured": {"volume": 2.14, "a": 0.085, "b": 0.343, "c": 0.136, "α": 1.12, "β": -0.15, "γ": -1.85}, "volume_above_measured_percent": 8.2, "vCPU_hours": 2.0, "longest_run": "Our DFT code, r²SCANh relaxation (20 atoms, 18 k-points, 6 steps): 83 s on 32 vCPUs (AMD EPYC)"}]}, "without_a_value": [{"methods": ["r²SCAN-L in VASP"], "why": "Our set-up doesn't run it."}, {"methods": ["OFR2 in VASP"], "why": "Our set-up doesn't run it."}], "notes_on_the_results": {"notes_on_several_methods": [{"methods": ["AM05", "BLYP", "PBE", "revPBE", "RPBE", "B3LYP", "HSE06", "PBE0"], "note": "Its relaxation moved far from the starting structure, so its bonding may differ from the real crystal's."}, {"methods": ["PBE+D3", "revPBE+D3", "r²SCAN+D3", "HSE06+D3"], "note": "D3's coefficients change steeply with this crystal's size, which may have given it a false cell, energy, modulus or magnetic order."}]}}